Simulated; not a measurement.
{"formula": "Tl2BiP2S7", "space_group": "C2/c", "property": "cell", "units": {"volume": "Å³ per atom", "a": "Å", "b": "Å", "c": "Å", "β": "degrees"}, "notes": ["The measured volume is a single paper's, mostly at room temperature, and other papers' can differ from it by 1 or 2%.", "A calculated cell leaves out zero-point and thermal expansion, unless its method names them.", "The starting structure is a measured one from the Crystallography Open Database, with 48 atoms in the primitive cell.", "The measured cell has been carried to the calculated one's setting, which needn't be its paper's.", "A method without structure_from relaxed the crystal itself. Its time sums all of its runs on this crystal, with any search of magnetic orders. A method with structure_from starts from that ground state, whose runs its time leaves out, and so does one with relaxed_again_from, which then relaxes the crystal by its own method. Runs on elements and free atoms, which many crystals share, are mostly left out too. Machines differ, so like runs' times can differ severalfold. K-points are counted before symmetry."], "caution": "Some of these results are doubtful; see the notes after them.", "measured": [{"quantity": "volume", "value": 25.3, "conditions": "at 175 K", "source": "McGuire et al., Chemistry of Materials, 2005; COD 4000519"}, {"quantity": "a", "value": 22.964, "conditions": "at 175 K", "source": "McGuire et al., Chemistry of Materials, 2005; COD 4000519"}, {"quantity": "b", "value": 6.694, "conditions": "at 175 K", "source": "McGuire et al., Chemistry of Materials, 2005; COD 4000519"}, {"quantity": "c", "value": 18.472, "conditions": "at 175 K", "source": "McGuire et al., Chemistry of Materials, 2005; COD 4000519"}, {"quantity": "β", "value": 121.2, "conditions": "at 175 K", "source": "McGuire et al., Chemistry of Materials, 2005; COD 4000519"}], "calculated": {"the local density approximation": [{"method": "LDA", "program": "our DFT code", "values": {"volume": 23.67, "a": 22.634, "b": 6.543, "c": 17.798, "β": 120.45}, "minus_measured": {"volume": -1.63, "a": -0.33, "b": -0.151, "c": -0.674, "β": -0.75}, "volume_above_measured_percent": -6.5, "vCPU_hours": 0.84, "longest_run": "Our DFT code, LDA single point with band energies (48 atoms, 10 k-points, bands at 73 k-points): 42 s on 16 vCPUs (AMD EPYC)"}], "GGAs": [{"method": "AM05", "program": "VASP 6.6.1", "values": {"volume": 27.1, "a": 23.374, "b": 6.696, "c": 19.198, "β": 120.02}, "minus_measured": {"volume": 1.8, "a": 0.41, "b": 0.002, "c": 0.726, "β": -1.18}, "volume_above_measured_percent": 7.1}, {"method": "BLYP", "program": "our DFT code", "caution": "Some of these results are doubtful; see the notes after them.", "values": {"volume": 32.52, "a": 24.667, "b": 7.082, "c": 20.414, "β": 118.9}, "minus_measured": {"volume": 7.22, "a": 1.703, "b": 0.388, "c": 1.942, "β": -2.3}, "volume_above_measured_percent": 28.5, "vCPU_hours": 1.1, "longest_run": "Our DFT code, BLYP relaxation (48 atoms, 10 k-points, 12 steps): 51 s on 16 vCPUs (AMD EPYC)"}, {"method": "PBE", "program": "VASP 6.6.1", "values": {"volume": 28.31, "a": 23.72, "b": 6.812, "c": 19.372, "β": 119.76}, "minus_measured": {"volume": 3.01, "a": 0.756, "b": 0.118, "c": 0.9, "β": -1.44}, "volume_above_measured_percent": 11.9}, {"method": "PBE", "program": "our DFT code", "values": {"volume": 28.32, "a": 23.722, "b": 6.813, "c": 19.382, "β": 119.78}, "minus_measured": {"volume": 3.02, "a": 0.758, "b": 0.119, "c": 0.91, "β": -1.42}, "volume_above_measured_percent": 11.9, "vCPU_hours": 0.92, "longest_run": "Our DFT code, PBE relaxation (48 atoms, 10 k-points, 11 steps): 50 s on 16 vCPUs (AMD EPYC)"}, {"method": "PBEsol", "program": "our DFT code", "values": {"volume": 25.26, "a": 23.011, "b": 6.627, "c": 18.474, "β": 120.61}, "minus_measured": {"volume": -0.04, "a": 0.047, "b": -0.067, "c": 0.002, "β": -0.59}, "volume_above_measured_percent": -0.2, "vCPU_hours": 0.89, "longest_run": "Our DFT code, PBEsol relaxation (48 atoms, 10 k-points, 10 steps): 39 s on 16 vCPUs (AMD EPYC)"}, {"method": "PBEsol", "program": "VASP 6.6.1", "values": {"volume": 25.27, "a": 23.019, "b": 6.629, "c": 18.454, "β": 120.53}, "minus_measured": {"volume": -0.03, "a": 0.055, "b": -0.065, "c": -0.018, "β": -0.67}, "volume_above_measured_percent": -0.1}, {"method": "revPBE", "program": "our DFT code", "caution": "Some of these results are doubtful; see the notes after them.", "values": {"volume": 31.61, "a": 24.291, "b": 6.993, "c": 20.379, "β": 118.76}, "minus_measured": {"volume": 6.31, "a": 1.327, "b": 0.299, "c": 1.907, "β": -2.44}, "volume_above_measured_percent": 24.9, "vCPU_hours": 1.1, "longest_run": "Our DFT code, revPBE relaxation (48 atoms, 9 k-points, 9 steps): 47 s on 16 vCPUs (Intel Xeon)"}, {"method": "RPBE", "program": "our DFT code", "caution": "Some of these results are doubtful; see the notes after them.", "values": {"volume": 32.46, "a": 24.437, "b": 7.073, "c": 20.513, "β": 118.49}, "minus_measured": {"volume": 7.16, "a": 1.473, "b": 0.379, "c": 2.041, "β": -2.71}, "volume_above_measured_percent": 28.3, "vCPU_hours": 0.87, "longest_run": "Our DFT code, RPBE relaxation (48 atoms, 10 k-points, 12 steps): 47 s on 16 vCPUs (AMD EPYC)"}], "GGAs with dispersion forces": [{"method": "BEEF-vdW", "program": "VASP 6.6.1", "values": {"volume": 28.44, "a": 23.734, "b": 6.881, "c": 19.422, "β": 120.6}, "minus_measured": {"volume": 3.14, "a": 0.77, "b": 0.187, "c": 0.95, "β": -0.6}, "volume_above_measured_percent": 12.4}, {"method": "optB86b-vdW", "program": "VASP 6.6.1", "values": {"volume": 25.43, "a": 23.084, "b": 6.698, "c": 18.432, "β": 121.08}, "minus_measured": {"volume": 0.13, "a": 0.12, "b": 0.004, "c": -0.04, "β": -0.12}, "volume_above_measured_percent": 0.5}, {"method": "optB88-vdW", "program": "VASP 6.6.1", "values": {"volume": 26.06, "a": 23.281, "b": 6.744, "c": 18.567, "β": 120.88}, "minus_measured": {"volume": 0.76, "a": 0.317, "b": 0.05, "c": 0.095, "β": -0.32}, "volume_above_measured_percent": 3.0}, {"method": "PBE+D3", "program": "our DFT code", "caution": "Some of these results are doubtful; see the notes after them.", "values": {"volume": 25.44, "a": 22.992, "b": 6.679, "c": 18.607, "β": 121.28}, "minus_measured": {"volume": 0.14, "a": 0.028, "b": -0.015, "c": 0.135, "β": 0.08}, "volume_above_measured_percent": 0.5, "vCPU_hours": 0.82, "longest_run": "Our DFT code, PBE+D3 single point with band energies (48 atoms, 10 k-points, bands at 47 k-points): 42 s on 16 vCPUs (AMD EPYC)"}, {"method": "rev-vdW-DF2", "program": "VASP 6.6.1", "values": {"volume": 25.62, "a": 23.133, "b": 6.705, "c": 18.491, "β": 120.97}, "minus_measured": {"volume": 0.32, "a": 0.169, "b": 0.011, "c": 0.019, "β": -0.23}, "volume_above_measured_percent": 1.3}, {"method": "revPBE+D3", "program": "our DFT code", "caution": "Some of these results are doubtful; see the notes after them.", "values": {"volume": 25.69}, "minus_measured": {"volume": 0.39}, "volume_above_measured_percent": 1.5, "vCPU_hours": 1.0, "longest_run": "Our DFT code, revPBE+D3 relaxation (48 atoms, 10 k-points, 12 steps): 48 s on 16 vCPUs (AMD EPYC)"}, {"method": "rVV10", "program": "VASP 6.6.1", "values": {"volume": 26.11, "a": 23.356, "b": 6.756, "c": 18.452, "β": 120.59}, "minus_measured": {"volume": 0.81, "a": 0.392, "b": 0.062, "c": -0.02, "β": -0.61}, "volume_above_measured_percent": 3.2}, {"method": "vdW-DF-cx", "program": "VASP 6.6.1", "values": {"volume": 24.93, "a": 22.937, "b": 6.659, "c": 18.333, "β": 121.26}, "minus_measured": {"volume": -0.37, "a": -0.027, "b": -0.035, "c": -0.139, "β": 0.06}, "volume_above_measured_percent": -1.5}, {"method": "vdW-DF2", "program": "VASP 6.6.1", "values": {"volume": 29.12, "a": 24.111, "b": 6.958, "c": 19.341, "β": 120.49}, "minus_measured": {"volume": 3.82, "a": 1.147, "b": 0.264, "c": 0.869, "β": -0.71}, "volume_above_measured_percent": 15.1}, {"method": "vdW-DF3-opt2", "program": "VASP 6.6.1", "values": {"volume": 25.28, "a": 23.047, "b": 6.684, "c": 18.383, "β": 121.02}, "minus_measured": {"volume": -0.02, "a": 0.083, "b": -0.01, "c": -0.089, "β": -0.18}, "volume_above_measured_percent": -0.1}], "meta-GGAs": [{"method": "LAK", "program": "VASP 6.6.1", "values": {"volume": 27.89, "a": 23.607, "b": 6.873, "c": 19.168, "β": 120.57}, "minus_measured": {"volume": 2.59, "a": 0.643, "b": 0.179, "c": 0.696, "β": -0.63}, "volume_above_measured_percent": 10.3}, {"method": "MS2", "program": "VASP 6.6.1", "values": {"volume": 26.43, "a": 23.27, "b": 6.739, "c": 18.756, "β": 120.37}, "minus_measured": {"volume": 1.13, "a": 0.306, "b": 0.045, "c": 0.284, "β": -0.83}, "volume_above_measured_percent": 4.5}, {"method": "OFR2", "program": "VASP 6.6.1", "values": {"volume": 25.6, "a": 23.105, "b": 6.674, "c": 18.518, "β": 120.59}, "minus_measured": {"volume": 0.3, "a": 0.141, "b": -0.02, "c": 0.046, "β": -0.61}, "volume_above_measured_percent": 1.2}, {"method": "revTPSS", "program": "VASP 6.6.1", "values": {"volume": 26.26, "a": 23.192, "b": 6.723, "c": 18.836, "β": 120.89}, "minus_measured": {"volume": 0.96, "a": 0.228, "b": 0.029, "c": 0.364, "β": -0.31}, "volume_above_measured_percent": 3.8}, {"method": "r²SCAN", "program": "our DFT code", "values": {"volume": 26.66, "a": 23.335, "b": 6.758, "c": 18.845, "β": 120.56}, "minus_measured": {"volume": 1.36, "a": 0.371, "b": 0.064, "c": 0.373, "β": -0.64}, "volume_above_measured_percent": 5.4, "vCPU_hours": 0.99, "longest_run": "Our DFT code, r²SCAN relaxation (48 atoms, 10 k-points, 9 steps): 39 s on 16 vCPUs (AMD EPYC)"}, {"method": "r²SCAN", "program": "VASP 6.6.1", "values": {"volume": 26.63, "a": 23.33, "b": 6.755, "c": 18.832, "β": 120.55}, "minus_measured": {"volume": 1.33, "a": 0.366, "b": 0.061, "c": 0.36, "β": -0.65}, "volume_above_measured_percent": 5.2}, {"method": "r²SCAN+D3", "program": "our DFT code", "caution": "Some of these results are doubtful; see the notes after them.", "values": {"volume": 25.58, "a": 23.06, "b": 6.698, "c": 18.547, "β": 120.98}, "minus_measured": {"volume": 0.28, "a": 0.096, "b": 0.004, "c": 0.075, "β": -0.22}, "volume_above_measured_percent": 1.1, "vCPU_hours": 0.96, "longest_run": "Our DFT code, r²SCAN+D3 relaxation (48 atoms, 10 k-points, 11 steps): 37 s on 16 vCPUs (AMD EPYC)"}, {"method": "r²SCAN+D4", "program": "our DFT code", "values": {"volume": 25.91, "a": 23.114, "b": 6.722, "c": 18.675, "β": 120.97}, "minus_measured": {"volume": 0.61, "a": 0.15, "b": 0.028, "c": 0.203, "β": -0.23}, "volume_above_measured_percent": 2.4, "vCPU_hours": 0.9, "longest_run": "Our DFT code, r²SCAN+D4 relaxation (48 atoms, 10 k-points, 12 steps): 43 s on 16 vCPUs (AMD EPYC)"}, {"method": "r²SCAN+rVV10", "program": "our DFT code", "values": {"volume": 25.35, "a": 23.042, "b": 6.69, "c": 18.422, "β": 121.01}, "minus_measured": {"volume": 0.05, "a": 0.078, "b": -0.004, "c": -0.05, "β": -0.19}, "volume_above_measured_percent": 0.2, "vCPU_hours": 1.1, "longest_run": "Our DFT code, r²SCAN+rVV10 single point with band energies (48 atoms, 10 k-points, bands at 43 k-points): 61 s on 16 vCPUs (Intel Xeon)"}, {"method": "r²SCAN-L", "program": "VASP 6.6.1", "values": {"volume": 26.64, "a": 23.33, "b": 6.758, "c": 18.836, "β": 120.57}, "minus_measured": {"volume": 1.34, "a": 0.366, "b": 0.064, "c": 0.364, "β": -0.63}, "volume_above_measured_percent": 5.3}, {"method": "SCAN", "program": "VASP 6.6.1", "values": {"volume": 26.24, "a": 23.232, "b": 6.732, "c": 18.651, "β": 120.27}, "minus_measured": {"volume": 0.94, "a": 0.268, "b": 0.038, "c": 0.179, "β": -0.93}, "volume_above_measured_percent": 3.7}], "hybrid functionals": [{"method": "B3LYP", "program": "our DFT code", "caution": "Some of these results are doubtful; see the notes after them.", "values": {"volume": 30.8, "a": 24.211, "b": 7.007, "c": 20.071, "β": 119.72}, "minus_measured": {"volume": 5.5, "a": 1.247, "b": 0.313, "c": 1.599, "β": -1.48}, "volume_above_measured_percent": 21.8, "vCPU_hours": 3.8, "longest_run": "Our DFT code, B3LYP relaxation (48 atoms, 5 k-points, 11 steps): 2.4 min on 32 vCPUs (AMD EPYC)"}, {"method": "HSE06", "program": "our DFT code", "values": {"volume": 27.68, "a": 23.473, "b": 6.792, "c": 19.256, "β": 120.05}, "minus_measured": {"volume": 2.38, "a": 0.509, "b": 0.098, "c": 0.784, "β": -1.15}, "volume_above_measured_percent": 9.4, "vCPU_hours": 2.7, "longest_run": "Our DFT code, HSE06 relaxation (48 atoms, 5 k-points, 9 steps): 92 s on 32 vCPUs (AMD EPYC)"}, {"method": "HSE06", "program": "VASP 6.6.1", "values": {"volume": 27.79, "a": 23.487, "b": 6.8, "c": 19.248, "β": 119.8}, "minus_measured": {"volume": 2.49, "a": 0.523, "b": 0.106, "c": 0.776, "β": -1.4}, "volume_above_measured_percent": 9.8}, {"method": "HSE06+D3", "program": "our DFT code", "caution": "Some of these results are doubtful; see the notes after them.", "values": {"volume": 24.9, "a": 22.757, "b": 6.644, "c": 18.588, "β": 121.73}, "minus_measured": {"volume": -0.4, "a": -0.207, "b": -0.05, "c": 0.116, "β": 0.53}, "volume_above_measured_percent": -1.6, "vCPU_hours": 2.4, "longest_run": "Our DFT code, HSE06+D3 relaxation (48 atoms, 5 k-points, 10 steps): 82 s on 32 vCPUs (AMD EPYC)"}, {"method": "HSEsol", "program": "our DFT code", "values": {"volume": 25.58, "a": 23.01, "b": 6.653, "c": 18.649, "β": 120.66}, "minus_measured": {"volume": 0.28, "a": 0.046, "b": -0.041, "c": 0.177, "β": -0.54}, "volume_above_measured_percent": 1.1, "vCPU_hours": 11, "longest_run": "Our DFT code, HSEsol relaxation (48 atoms, 5 k-points, 8 steps): 15 min on 32 vCPUs (AMD EPYC)"}, {"method": "PBE0", "program": "our DFT code", "values": {"volume": 27.58, "a": 23.445, "b": 6.787, "c": 19.239, "β": 120.15}, "minus_measured": {"volume": 2.28, "a": 0.481, "b": 0.093, "c": 0.767, "β": -1.05}, "volume_above_measured_percent": 9.0, "vCPU_hours": 3.3, "longest_run": "Our DFT code, PBE0 relaxation (48 atoms, 5 k-points, 9 steps): 3.2 min on 32 vCPUs (Intel Xeon)"}, {"method": "r²SCAN0", "program": "our DFT code", "values": {"volume": 26.67, "a": 23.236, "b": 6.764, "c": 18.947, "β": 120.71}, "minus_measured": {"volume": 1.37, "a": 0.272, "b": 0.07, "c": 0.475, "β": -0.49}, "volume_above_measured_percent": 5.4, "vCPU_hours": 2.8, "longest_run": "Our DFT code, r²SCAN0 relaxation (48 atoms, 5 k-points, 8 steps): 2.0 min on 32 vCPUs (AMD EPYC)"}, {"method": "r²SCANh", "program": "our DFT code", "values": {"volume": 26.65, "a": 23.291, "b": 6.759, "c": 18.896, "β": 120.66}, "minus_measured": {"volume": 1.35, "a": 0.327, "b": 0.065, "c": 0.424, "β": -0.54}, "volume_above_measured_percent": 5.4, "vCPU_hours": 2.3, "longest_run": "Our DFT code, r²SCANh relaxation (48 atoms, 5 k-points, 7 steps): 76 s on 32 vCPUs (AMD EPYC)"}]}, "without_a_value": [{"methods": ["r²SCAN in ABINIT"], "why": "It gave no result. Our own script stopped ABINIT's run of band energies, because its log had been silent for 30 minutes. But ABINIT logs only the first k-point of such a run, so it was probably still working. That is listed as an error, though the stop was ours."}], "notes_on_the_results": {"notes_on_several_methods": [{"methods": ["BLYP", "revPBE", "RPBE", "revPBE+D3", "B3LYP"], "note": "Its relaxation moved far from the starting structure, so its bonding may differ from the real crystal's."}, {"methods": ["PBE+D3", "revPBE+D3", "r²SCAN+D3", "HSE06+D3"], "note": "D3's coefficients change steeply with this crystal's size, which may have given it a false cell, energy, modulus or magnetic order."}]}}